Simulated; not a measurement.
{"formula": "PtAs2", "space_group": "Pa-3", "property": "cell", "units": {"volume": "Å³ per atom", "a": "Å"}, "notes": ["The measured volume is a single paper's, mostly at room temperature, and other papers' can differ from it by 1 or 2%.", "A calculated cell leaves out zero-point and thermal expansion, unless its method names them.", "The starting structure is a measured one from the Crystallography Open Database, with 12 atoms in the primitive cell.", "A method without structure_from relaxed the crystal itself. Its time sums all of its runs on this crystal, with any search of magnetic orders. A method with structure_from starts from that ground state, whose runs its time leaves out, and so does one with relaxed_again_from, which then relaxes the crystal by its own method. Runs on elements and free atoms, which many crystals share, are mostly left out too. Machines differ, so like runs' times can differ severalfold. K-points are counted before symmetry."], "measured": [{"quantity": "volume", "value": 17.7, "conditions": "at an unlisted temperature", "source": "Stassen and Heyding, Canadian Journal of Chemistry, 1968; COD 9012408"}, {"quantity": "a", "value": 5.967, "conditions": "at an unlisted temperature", "source": "Stassen and Heyding, Canadian Journal of Chemistry, 1968; COD 9012408"}], "calculated": {"the local density approximation": [{"method": "LDA", "program": "our DFT code", "values": {"volume": 17.49, "a": 5.943}, "minus_measured": {"volume": -0.21, "a": -0.024}, "volume_above_measured_percent": -1.2, "vCPU_hours": 0.15, "longest_run": "Our DFT code, LDA single point with band energies (12 atoms, 108 k-points, bands at 89 k-points): 36 s on 4 vCPUs (AMD EPYC)"}], "GGAs": [{"method": "AM05", "program": "VASP 6.6.1", "values": {"volume": 17.75, "a": 5.972}, "minus_measured": {"volume": 0.05, "a": 0.005}, "volume_above_measured_percent": 0.2}, {"method": "BLYP", "program": "our DFT code", "values": {"volume": 19.77, "a": 6.191}, "minus_measured": {"volume": 2.07, "a": 0.224}, "volume_above_measured_percent": 11.7, "vCPU_hours": 0.24, "longest_run": "Our DFT code, BLYP single point with band energies (12 atoms, 250 k-points, bands at 60 k-points): 32 s on 4 vCPUs (AMD EPYC)"}, {"method": "PBE", "program": "VASP 6.6.1", "values": {"volume": 18.56, "a": 6.062}, "minus_measured": {"volume": 0.86, "a": 0.095}, "volume_above_measured_percent": 4.8}, {"method": "PBE", "program": "our DFT code", "values": {"volume": 18.53, "a": 6.058}, "minus_measured": {"volume": 0.83, "a": 0.091}, "volume_above_measured_percent": 4.6, "vCPU_hours": 0.23, "longest_run": "Our DFT code, PBE single point with band energies (12 atoms, 5×5×5 k-mesh, bands at 52 k-points): 33 s on 4 vCPUs (Intel Xeon)"}, {"method": "PBEsol", "program": "our DFT code", "values": {"volume": 17.82, "a": 5.98}, "minus_measured": {"volume": 0.12, "a": 0.013}, "volume_above_measured_percent": 0.7, "vCPU_hours": 0.14, "longest_run": "Our DFT code, PBEsol single point with band energies (12 atoms, 108 k-points, bands at 89 k-points): 33 s on 4 vCPUs (AMD EPYC)"}, {"method": "PBEsol", "program": "VASP 6.6.1", "values": {"volume": 17.82, "a": 5.98}, "minus_measured": {"volume": 0.12, "a": 0.013}, "volume_above_measured_percent": 0.6}, {"method": "revPBE", "program": "our DFT code", "values": {"volume": 18.77, "a": 6.084}, "minus_measured": {"volume": 1.07, "a": 0.117}, "volume_above_measured_percent": 6.0, "vCPU_hours": 0.23, "longest_run": "Our DFT code, revPBE single point with band energies (12 atoms, 250 k-points, bands at 70 k-points): 38 s on 4 vCPUs (AMD EPYC)"}, {"method": "RPBE", "program": "our DFT code", "values": {"volume": 18.87, "a": 6.095}, "minus_measured": {"volume": 1.17, "a": 0.128}, "volume_above_measured_percent": 6.6, "vCPU_hours": 0.21, "longest_run": "Our DFT code, RPBE single point with band energies (12 atoms, 250 k-points, bands at 70 k-points): 37 s on 4 vCPUs (AMD EPYC)"}, {"method": "PBEsol, at 300 K with vibrations, on the crystal relaxed again in that", "program": "Our DFT code; the learned potential PET-OMAD; the learned potential PET-MAD; the learned potential PET-OMat", "relaxed_again_from": "r²SCAN", "calculation": "quasi-harmonic phonons", "notes": ["Learned potentials only chose its wavevectors and screened its stability."], "values": {"volume": 17.96}, "details": {"volume": "and 17.82 without them"}, "minus_measured": {"volume": 0.26}, "vCPU_hours": 1.4, "longest_run": "Our DFT code, PBEsol single point (24 atoms, 64 k-points): 38 s on 16 vCPUs (AMD EPYC)"}], "GGAs with dispersion forces": [{"method": "BEEF-vdW", "program": "VASP 6.6.1", "values": {"volume": 18.95, "a": 6.104}, "minus_measured": {"volume": 1.25, "a": 0.137}, "volume_above_measured_percent": 7.0}, {"method": "optB86b-vdW", "program": "VASP 6.6.1", "values": {"volume": 18.22, "a": 6.025}, "minus_measured": {"volume": 0.52, "a": 0.058}, "volume_above_measured_percent": 2.9}, {"method": "optB88-vdW", "program": "VASP 6.6.1", "values": {"volume": 18.64, "a": 6.071}, "minus_measured": {"volume": 0.94, "a": 0.104}, "volume_above_measured_percent": 5.3}, {"method": "PBE+D3", "program": "our DFT code", "values": {"volume": 17.92, "a": 5.991}, "minus_measured": {"volume": 0.22, "a": 0.024}, "volume_above_measured_percent": 1.2, "vCPU_hours": 0.25, "longest_run": "Our DFT code, PBE+D3 relaxation (12 atoms, 5×5×5 k-mesh, 5 steps): 87 s on 4 vCPUs (Intel Xeon)"}, {"method": "rev-vdW-DF2", "program": "VASP 6.6.1", "values": {"volume": 18.31, "a": 6.034}, "minus_measured": {"volume": 0.61, "a": 0.067}, "volume_above_measured_percent": 3.4}, {"method": "revPBE+D3", "program": "our DFT code", "values": {"volume": 17.61, "a": 5.957}, "minus_measured": {"volume": -0.09, "a": -0.01}, "volume_above_measured_percent": -0.5, "vCPU_hours": 0.15, "longest_run": "Our DFT code, revPBE+D3 single point with band energies (12 atoms, 108 k-points, bands at 88 k-points): 38 s on 4 vCPUs (AMD EPYC)"}, {"method": "rVV10", "program": "VASP 6.6.1", "values": {"volume": 19.28, "a": 6.139}, "minus_measured": {"volume": 1.58, "a": 0.172}, "volume_above_measured_percent": 8.9}, {"method": "vdW-DF-cx", "program": "VASP 6.6.1", "values": {"volume": 17.95, "a": 5.995}, "minus_measured": {"volume": 0.25, "a": 0.028}, "volume_above_measured_percent": 1.4}, {"method": "vdW-DF2", "program": "VASP 6.6.1", "values": {"volume": 20.78, "a": 6.294}, "minus_measured": {"volume": 3.08, "a": 0.327}, "volume_above_measured_percent": 17.4}, {"method": "vdW-DF3-opt2", "program": "VASP 6.6.1", "values": {"volume": 18.26, "a": 6.029}, "minus_measured": {"volume": 0.56, "a": 0.062}, "volume_above_measured_percent": 3.1}], "meta-GGAs": [{"method": "LAK", "program": "VASP 6.6.1", "values": {"volume": 18.83, "a": 6.091}, "minus_measured": {"volume": 1.13, "a": 0.124}, "volume_above_measured_percent": 6.4}, {"method": "MS2", "program": "VASP 6.6.1", "values": {"volume": 17.62, "a": 5.957}, "minus_measured": {"volume": -0.08, "a": -0.01}, "volume_above_measured_percent": -0.5}, {"method": "OFR2", "program": "VASP 6.6.1", "values": {"volume": 17.88, "a": 5.986}, "minus_measured": {"volume": 0.18, "a": 0.019}, "volume_above_measured_percent": 1.0}, {"method": "revTPSS", "program": "VASP 6.6.1", "values": {"volume": 17.89, "a": 5.987}, "minus_measured": {"volume": 0.19, "a": 0.02}, "volume_above_measured_percent": 1.0}, {"method": "r²SCAN", "program": "our DFT code", "values": {"volume": 18.09, "a": 6.009}, "minus_measured": {"volume": 0.39, "a": 0.042}, "volume_above_measured_percent": 2.1, "vCPU_hours": 0.17, "longest_run": "Our DFT code, r²SCAN single point with band energies (12 atoms, 5×5×5 k-mesh, bands at 53 k-points): 35 s on 4 vCPUs (AMD EPYC)"}, {"method": "r²SCAN", "program": "VASP 6.6.1", "values": {"volume": 18.08, "a": 6.009}, "minus_measured": {"volume": 0.38, "a": 0.042}, "volume_above_measured_percent": 2.1}, {"method": "r²SCAN", "program": "ABINIT 10.8.3", "values": {"volume": 18.08, "a": 6.009}, "minus_measured": {"volume": 0.38, "a": 0.042}, "volume_above_measured_percent": 2.1}, {"method": "r²SCAN+D3", "program": "our DFT code", "values": {"volume": 17.81, "a": 5.979}, "minus_measured": {"volume": 0.11, "a": 0.012}, "volume_above_measured_percent": 0.6, "vCPU_hours": 0.18, "longest_run": "Our DFT code, r²SCAN+D3 single point with band energies (12 atoms, 108 k-points, bands at 66 k-points): 36 s on 4 vCPUs (AMD EPYC)"}, {"method": "r²SCAN+D4", "program": "our DFT code", "values": {"volume": 17.9, "a": 5.989}, "minus_measured": {"volume": 0.2, "a": 0.022}, "volume_above_measured_percent": 1.1, "vCPU_hours": 0.19, "longest_run": "Our DFT code, r²SCAN+D4 single point with band energies (12 atoms, 108 k-points, bands at 66 k-points): 35 s on 4 vCPUs (AMD EPYC)"}, {"method": "r²SCAN+rVV10", "program": "our DFT code", "values": {"volume": 17.91, "a": 5.99}, "minus_measured": {"volume": 0.21, "a": 0.023}, "volume_above_measured_percent": 1.2, "vCPU_hours": 0.23, "longest_run": "Our DFT code, r²SCAN+rVV10 single point with band energies (12 atoms, 108 k-points, bands at 36 k-points): 30 s on 4 vCPUs (AMD EPYC)"}, {"method": "r²SCAN-L", "program": "VASP 6.6.1", "values": {"volume": 18.53, "a": 6.059}, "minus_measured": {"volume": 0.83, "a": 0.092}, "volume_above_measured_percent": 4.7}, {"method": "SCAN", "program": "VASP 6.6.1", "values": {"volume": 17.73, "a": 5.97}, "minus_measured": {"volume": 0.03, "a": 0.003}, "volume_above_measured_percent": 0.1}, {"method": "r²SCAN, at 300 K with vibrations", "program": "Our DFT code; the learned potential PET-OMAD; the learned potential PET-MAD; the learned potential PET-OMat", "structure_from": "r²SCAN", "calculation": "quasi-harmonic phonons", "notes": ["Learned potentials only chose its wavevectors and screened its stability."], "values": {"volume": 18.22}, "details": {"volume": "and 18.09 without them"}, "minus_measured": {"volume": 0.52}, "vCPU_hours": 3.3, "longest_run": "Our DFT code, r²SCAN single point (24 atoms, 126 k-points): 1.7 min on 16 vCPUs (AMD EPYC)"}], "hybrid functionals": [{"method": "B3LYP", "program": "our DFT code", "values": {"volume": 18.82, "a": 6.09}, "minus_measured": {"volume": 1.12, "a": 0.123}, "volume_above_measured_percent": 6.3, "vCPU_hours": 5.3, "longest_run": "Our DFT code, B3LYP relaxation (12 atoms, 128 k-points, 5 steps): 7.3 min on 16 vCPUs (AMD EPYC)"}, {"method": "HSE06", "program": "our DFT code", "values": {"volume": 17.82, "a": 5.98}, "minus_measured": {"volume": 0.12, "a": 0.013}, "volume_above_measured_percent": 0.7, "vCPU_hours": 2.5, "longest_run": "Our DFT code, HSE06 relaxation (12 atoms, 54 k-points, 4 steps): 2.1 min on 16 vCPUs (AMD EPYC)"}, {"method": "HSE06", "program": "VASP 6.6.1", "values": {"volume": 17.78, "a": 5.976}, "minus_measured": {"volume": 0.08, "a": 0.009}, "volume_above_measured_percent": 0.4}, {"method": "HSE06+D3", "program": "our DFT code", "values": {"volume": 17.16, "a": 5.905}, "minus_measured": {"volume": -0.54, "a": -0.062}, "volume_above_measured_percent": -3.1, "vCPU_hours": 2.8, "longest_run": "Our DFT code, HSE06 single point with band energies (12 atoms, 5×5×5 k-mesh, bands at 7 k-points): 4.3 min on 16 vCPUs (AMD EPYC)"}, {"method": "HSEsol", "program": "our DFT code", "values": {"volume": 17.44, "a": 5.937}, "minus_measured": {"volume": -0.26, "a": -0.03}, "volume_above_measured_percent": -1.5, "vCPU_hours": 3.1, "longest_run": "Our DFT code, HSEsol single point with band energies (12 atoms, 5×5×5 k-mesh, bands at 7 k-points): 4.1 min on 16 vCPUs (AMD EPYC)"}, {"method": "PBE0", "program": "our DFT code", "values": {"volume": 17.81, "a": 5.978}, "minus_measured": {"volume": 0.11, "a": 0.011}, "volume_above_measured_percent": 0.6, "vCPU_hours": 2.2, "longest_run": "Our DFT code, PBE0 single point (12 atoms, 54 k-points, spin-polarised): 2.5 min on 16 vCPUs (AMD EPYC)"}, {"method": "r²SCAN0", "program": "our DFT code", "values": {"volume": 17.59, "a": 5.954}, "minus_measured": {"volume": -0.11, "a": -0.013}, "volume_above_measured_percent": -0.6, "vCPU_hours": 2.9, "longest_run": "Our DFT code, r²SCAN0 single point with band energies (12 atoms, 5×5×5 k-mesh, bands at 7 k-points): 3.9 min on 16 vCPUs (AMD EPYC)"}, {"method": "r²SCANh", "program": "our DFT code", "values": {"volume": 17.88, "a": 5.986}, "minus_measured": {"volume": 0.18, "a": 0.019}, "volume_above_measured_percent": 1.0, "vCPU_hours": 2.5, "longest_run": "Our DFT code, r²SCANh relaxation (12 atoms, 54 k-points, 4 steps): 2.9 min on 16 vCPUs (AMD EPYC)"}]}, "without_a_value": [{"methods": ["AFQMC on the volume, on r²SCAN in our DFT code"], "why": "Our set-up doesn't run it: The RPA that corrects AFQMC could outlast the 20 hours that a run is given here. That limit goes by the cell's volume and electrons, the number of its symmetry operations, and an estimate of its k-mesh, which changes in steps, so that a slightly larger cell can be within it. It is reached sooner with the d shell of Pt."}]}